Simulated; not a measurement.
{"formula": "CuSO4", "space_group": "Pnma", "property": "cell", "units": {"volume": "Å³ per atom", "a": "Å", "b": "Å", "c": "Å"}, "notes": ["The measured volume is a single paper's, mostly at room temperature, and other papers' can differ from it by 1 or 2%.", "A calculated cell leaves out zero-point and thermal expansion, unless its method names them.", "The starting structure is a measured one from the Crystallography Open Database, with 24 atoms in the primitive cell.", "The ground states with a U are in r²SCAN+U (U = 3 eV on Cu).", "Each ground state has the lowest of a few collinear magnetic orders, which needn't be the real crystal's.", "A method without structure_from relaxed the crystal itself. Its time sums all of its runs on this crystal, with any search of magnetic orders. A method with structure_from starts from that ground state, whose runs its time leaves out, and so does one with relaxed_again_from, which then relaxes the crystal by its own method. Runs on elements and free atoms, which many crystals share, are mostly left out too. Machines differ, so like runs' times can differ severalfold. K-points are counted before symmetry."], "measured": [{"quantity": "volume", "value": 11.36, "conditions": "at an unlisted temperature", "source": "Wildner and Giester, Mineralogy and Petrology, 1988; COD 9009830"}, {"quantity": "a", "value": 8.409, "conditions": "at an unlisted temperature", "source": "Wildner and Giester, Mineralogy and Petrology, 1988; COD 9009830"}, {"quantity": "b", "value": 6.709, "conditions": "at an unlisted temperature", "source": "Wildner and Giester, Mineralogy and Petrology, 1988; COD 9009830"}, {"quantity": "c", "value": 4.833, "conditions": "at an unlisted temperature", "source": "Wildner and Giester, Mineralogy and Petrology, 1988; COD 9009830"}], "calculated": {"learned potentials": [{"method": "MACE-MPA-0 (a learned potential that was trained on PBE), at its own relaxed structure and not DFT's", "program": "UPET 0.3.1; MACE 0.3.16; ASE 3.30", "calculation": "a look by learned potentials", "values": {"volume": 12.22}, "minus_measured": {"volume": 0.86}, "vCPU_hours": 0.69, "longest_run": "The learned potentials MACE-MPA-0, PET-MAD, PET-OMat and PET-OMATPES, relaxation in each (32 atoms): 1.9 min on 4 vCPUs (AMD EPYC)", "time_is_shared_with": ["PET-OMATPES", "PET-OMat"]}, {"method": "PET-OMat (a learned potential that was trained on PBE), at its own relaxed structure and not DFT's", "program": "UPET 0.3.1; MACE 0.3.16; ASE 3.30", "calculation": "a look by learned potentials", "values": {"volume": 11.92}, "minus_measured": {"volume": 0.56}, "vCPU_hours": 0.69, "longest_run": "The learned potentials MACE-MPA-0, PET-MAD, PET-OMat and PET-OMATPES, relaxation in each (32 atoms): 1.9 min on 4 vCPUs (AMD EPYC)", "time_is_shared_with": ["PET-OMATPES", "MACE-MPA-0"]}, {"method": "PET-OMATPES (a learned potential that was trained on r²SCAN), at its own relaxed structure and not DFT's", "program": "UPET 0.3.1; MACE 0.3.16; ASE 3.30", "calculation": "a look by learned potentials", "values": {"volume": 11.22}, "minus_measured": {"volume": -0.14}, "vCPU_hours": 0.69, "longest_run": "The learned potentials MACE-MPA-0, PET-MAD, PET-OMat and PET-OMATPES, relaxation in each (32 atoms): 1.9 min on 4 vCPUs (AMD EPYC)", "time_is_shared_with": ["PET-OMat", "MACE-MPA-0"]}], "the local density approximation": [{"method": "LDA", "program": "our DFT code", "values": {"volume": 10.79, "a": 8.272, "b": 6.513, "c": 4.808}, "minus_measured": {"volume": -0.57, "a": -0.137, "b": -0.196, "c": -0.025}, "volume_above_measured_percent": -5.0, "magnetic_order": "antiferromagnetic", "vCPU_hours": 2.9, "longest_run": "Our DFT code, LDA single point (24 atoms, 80 k-points, spin-polarised, light settings): 2.0 min on 4 vCPUs (AMD EPYC)"}], "GGAs": [{"method": "AM05", "program": "VASP 6.6.1", "values": {"volume": 11.68, "a": 8.35, "b": 6.733, "c": 4.988}, "minus_measured": {"volume": 0.32, "a": -0.059, "b": 0.024, "c": 0.155}, "volume_above_measured_percent": 2.8, "magnetic_order": "antiferromagnetic"}, {"method": "BLYP", "program": "our DFT code", "values": {"volume": 12.81, "a": 8.482, "b": 6.987, "c": 5.189}, "minus_measured": {"volume": 1.45, "a": 0.073, "b": 0.278, "c": 0.356}, "volume_above_measured_percent": 12.8, "magnetic_order": "antiferromagnetic", "vCPU_hours": 5.8, "longest_run": "Our DFT code, BLYP relaxation (24 atoms, 144 k-points, spin-polarised, 11 steps): 3.4 min on 16 vCPUs (Intel Xeon)"}, {"method": "PBE", "program": "VASP 6.6.1", "values": {"volume": 12.16, "a": 8.438, "b": 6.834, "c": 5.061}, "minus_measured": {"volume": 0.8, "a": 0.029, "b": 0.125, "c": 0.228}, "volume_above_measured_percent": 7.0, "magnetic_order": "antiferromagnetic"}, {"method": "PBE", "program": "our DFT code", "values": {"volume": 12.19, "a": 8.434, "b": 6.842, "c": 5.068}, "minus_measured": {"volume": 0.83, "a": 0.025, "b": 0.133, "c": 0.235}, "volume_above_measured_percent": 7.3, "magnetic_order": "antiferromagnetic", "vCPU_hours": 3.1, "longest_run": "Our DFT code, PBE relaxation (24 atoms, 144 k-points, spin-polarised, 9 steps): 2.7 min on 16 vCPUs (Intel Xeon)"}, {"method": "PBEsol", "program": "our DFT code", "values": {"volume": 11.41, "a": 8.351, "b": 6.659, "c": 4.923}, "minus_measured": {"volume": 0.05, "a": -0.058, "b": -0.05, "c": 0.09}, "volume_above_measured_percent": 0.4, "magnetic_order": "antiferromagnetic", "vCPU_hours": 2.8, "longest_run": "Our DFT code, PBEsol relaxation (24 atoms, 144 k-points, spin-polarised, 8 steps): 89 s on 16 vCPUs (AMD EPYC)"}, {"method": "PBEsol", "program": "VASP 6.6.1", "values": {"volume": 11.4, "a": 8.356, "b": 6.659, "c": 4.918}, "minus_measured": {"volume": 0.04, "a": -0.053, "b": -0.05, "c": 0.085}, "volume_above_measured_percent": 0.4, "magnetic_order": "antiferromagnetic"}, {"method": "revPBE", "program": "our DFT code", "caution": "Some of these results are doubtful; see the notes after them.", "values": {"volume": 13.32, "a": 8.196, "b": 7.19, "c": 5.425}, "minus_measured": {"volume": 1.96, "a": -0.213, "b": 0.481, "c": 0.592}, "volume_above_measured_percent": 17.2, "magnetic_order": "antiferromagnetic", "vCPU_hours": 7.5, "longest_run": "Our DFT code, revPBE relaxation (24 atoms, 120 k-points, spin-polarised, 16 steps): 5.0 min on 16 vCPUs (Intel Xeon)", "notes_on_the_results": {"notes": ["Its relaxation moved far from the starting structure, so its bonding may differ from the real crystal's."]}}, {"method": "RPBE", "program": "our DFT code", "caution": "Some of these results are doubtful; see the notes after them.", "values": {"volume": 13.51, "a": 8.191, "b": 7.226, "c": 5.479}, "minus_measured": {"volume": 2.15, "a": -0.218, "b": 0.517, "c": 0.646}, "volume_above_measured_percent": 18.9, "magnetic_order": "antiferromagnetic", "vCPU_hours": 6.8, "longest_run": "Our DFT code, RPBE relaxation (24 atoms, 144 k-points, spin-polarised, 28 steps): 7.8 min on 16 vCPUs (Intel Xeon)", "notes_on_the_results": {"notes": ["Its relaxation moved far from the starting structure, so its bonding may differ from the real crystal's."]}}], "GGAs with dispersion forces": [{"method": "BEEF-vdW", "program": "VASP 6.6.1", "values": {"volume": 12.25, "a": 8.514, "b": 6.864, "c": 5.032}, "minus_measured": {"volume": 0.89, "a": 0.105, "b": 0.155, "c": 0.199}, "volume_above_measured_percent": 7.8, "magnetic_order": "antiferromagnetic"}, {"method": "optB86b-vdW", "program": "VASP 6.6.1", "values": {"volume": 11.45, "a": 8.438, "b": 6.663, "c": 4.889}, "minus_measured": {"volume": 0.09, "a": 0.029, "b": -0.046, "c": 0.056}, "volume_above_measured_percent": 0.8, "magnetic_order": "antiferromagnetic"}, {"method": "optB88-vdW", "program": "VASP 6.6.1", "values": {"volume": 11.55, "a": 8.464, "b": 6.683, "c": 4.901}, "minus_measured": {"volume": 0.19, "a": 0.055, "b": -0.026, "c": 0.068}, "volume_above_measured_percent": 1.7, "magnetic_order": "antiferromagnetic"}, {"method": "PBE+D3", "program": "our DFT code", "values": {"volume": 11.64, "a": 8.429, "b": 6.71, "c": 4.939}, "minus_measured": {"volume": 0.28, "a": 0.02, "b": 0.001, "c": 0.106}, "volume_above_measured_percent": 2.5, "magnetic_order": "antiferromagnetic", "vCPU_hours": 2.9, "longest_run": "Our DFT code, PBE+D3 relaxation (24 atoms, 144 k-points, spin-polarised, 8 steps): 1.7 min on 16 vCPUs (Intel Xeon)"}, {"method": "rev-vdW-DF2", "program": "VASP 6.6.1", "values": {"volume": 11.51, "a": 8.439, "b": 6.678, "c": 4.903}, "minus_measured": {"volume": 0.15, "a": 0.03, "b": -0.031, "c": 0.07}, "volume_above_measured_percent": 1.3, "magnetic_order": "antiferromagnetic"}, {"method": "revPBE+D3", "program": "our DFT code", "values": {"volume": 11.66, "a": 8.469, "b": 6.715, "c": 4.919}, "minus_measured": {"volume": 0.3, "a": 0.06, "b": 0.006, "c": 0.086}, "volume_above_measured_percent": 2.6, "magnetic_order": "antiferromagnetic", "vCPU_hours": 3.3, "longest_run": "Our DFT code, revPBE+D3 relaxation (24 atoms, 144 k-points, spin-polarised, 9 steps): 2.7 min on 16 vCPUs (Intel Xeon)"}, {"method": "rVV10", "program": "VASP 6.6.1", "values": {"volume": 11.69, "a": 8.503, "b": 6.71, "c": 4.918}, "minus_measured": {"volume": 0.33, "a": 0.094, "b": 0.001, "c": 0.085}, "volume_above_measured_percent": 2.9, "magnetic_order": "antiferromagnetic"}, {"method": "vdW-DF-cx", "program": "VASP 6.6.1", "values": {"volume": 11.38, "a": 8.414, "b": 6.644, "c": 4.885}, "minus_measured": {"volume": 0.02, "a": 0.005, "b": -0.065, "c": 0.052}, "volume_above_measured_percent": 0.2, "magnetic_order": "antiferromagnetic"}, {"method": "vdW-DF2", "program": "VASP 6.6.1", "values": {"volume": 12.36, "a": 8.613, "b": 6.858, "c": 5.021}, "minus_measured": {"volume": 1.0, "a": 0.204, "b": 0.149, "c": 0.188}, "volume_above_measured_percent": 8.8, "magnetic_order": "antiferromagnetic"}, {"method": "vdW-DF3-opt2", "program": "VASP 6.6.1", "values": {"volume": 11.42, "a": 8.427, "b": 6.658, "c": 4.886}, "minus_measured": {"volume": 0.06, "a": 0.018, "b": -0.051, "c": 0.053}, "volume_above_measured_percent": 0.5, "magnetic_order": "antiferromagnetic"}], "meta-GGAs": [{"method": "LAK", "program": "VASP 6.6.1", "values": {"volume": 11.48, "a": 8.452, "b": 6.701, "c": 4.865}, "minus_measured": {"volume": 0.12, "a": 0.043, "b": -0.008, "c": 0.032}, "volume_above_measured_percent": 1.0, "magnetic_order": "antiferromagnetic"}, {"method": "MS2", "program": "VASP 6.6.1", "values": {"volume": 11.41, "a": 8.376, "b": 6.679, "c": 4.894}, "minus_measured": {"volume": 0.05, "a": -0.033, "b": -0.03, "c": 0.061}, "volume_above_measured_percent": 0.4, "magnetic_order": "antiferromagnetic"}, {"method": "revTPSS", "program": "VASP 6.6.1", "values": {"volume": 11.65, "a": 8.386, "b": 6.732, "c": 4.953}, "minus_measured": {"volume": 0.29, "a": -0.023, "b": 0.023, "c": 0.12}, "volume_above_measured_percent": 2.6, "magnetic_order": "antiferromagnetic"}, {"method": "r²SCAN", "program": "our DFT code", "values": {"volume": 11.35, "a": 8.385, "b": 6.662, "c": 4.878}, "minus_measured": {"volume": -0.01, "a": -0.024, "b": -0.047, "c": 0.045}, "volume_above_measured_percent": -0.1, "magnetic_order": "antiferromagnetic", "vCPU_hours": 3.6, "longest_run": "Our DFT code, r²SCAN relaxation (24 atoms, 72 k-points, spin-polarised, 9 steps): 2.6 min on 16 vCPUs (Intel Xeon)"}, {"method": "r²SCAN", "program": "VASP 6.6.1", "values": {"volume": 11.35, "a": 8.379, "b": 6.665, "c": 4.879}, "minus_measured": {"volume": -0.01, "a": -0.03, "b": -0.044, "c": 0.046}, "volume_above_measured_percent": -0.1, "magnetic_order": "antiferromagnetic"}, {"method": "r²SCAN", "program": "ABINIT 10.8.3", "values": {"volume": 11.36, "a": 8.386, "b": 6.67, "c": 4.874}, "minus_measured": {"volume": 0.0, "a": -0.023, "b": -0.039, "c": 0.041}, "volume_above_measured_percent": 0.0, "magnetic_order": "antiferromagnetic"}, {"method": "r²SCAN+D3", "program": "our DFT code", "values": {"volume": 11.19, "a": 8.376, "b": 6.619, "c": 4.842}, "minus_measured": {"volume": -0.17, "a": -0.033, "b": -0.09, "c": 0.009}, "volume_above_measured_percent": -1.5, "magnetic_order": "antiferromagnetic", "vCPU_hours": 3.1, "longest_run": "Our DFT code, r²SCAN+D3 relaxation (24 atoms, 72 k-points, spin-polarised, 9 steps): 2.3 min on 16 vCPUs (Intel Xeon)"}, {"method": "r²SCAN+D4", "program": "our DFT code", "values": {"volume": 11.19, "a": 8.377, "b": 6.623, "c": 4.838}, "minus_measured": {"volume": -0.17, "a": -0.032, "b": -0.086, "c": 0.005}, "volume_above_measured_percent": -1.5, "magnetic_order": "antiferromagnetic", "vCPU_hours": 3.6, "longest_run": "Our DFT code, r²SCAN+D4 relaxation (24 atoms, 72 k-points, spin-polarised, 9 steps): 2.1 min on 16 vCPUs (Intel Xeon)"}, {"method": "r²SCAN+rVV10", "program": "our DFT code", "values": {"volume": 11.12, "a": 8.38, "b": 6.604, "c": 4.823}, "minus_measured": {"volume": -0.24, "a": -0.029, "b": -0.105, "c": -0.01}, "volume_above_measured_percent": -2.1, "magnetic_order": "antiferromagnetic", "vCPU_hours": 3.7, "longest_run": "Our DFT code, r²SCAN+rVV10 relaxation (24 atoms, 36 k-points, spin-polarised, 7 steps): 2.3 min on 16 vCPUs (Intel Xeon)"}, {"method": "SCAN", "program": "VASP 6.6.1", "values": {"volume": 11.18, "a": 8.391, "b": 6.627, "c": 4.824}, "minus_measured": {"volume": -0.18, "a": -0.018, "b": -0.082, "c": -0.009}, "volume_above_measured_percent": -1.6, "magnetic_order": "antiferromagnetic"}], "functionals with a Hubbard U": [{"method": "r²SCAN+U", "program": "our DFT code", "values": {"volume": 11.32, "a": 8.424, "b": 6.659, "c": 4.842}, "minus_measured": {"volume": -0.04, "a": 0.015, "b": -0.05, "c": 0.009}, "volume_above_measured_percent": -0.4, "magnetic_order": "antiferromagnetic", "vCPU_hours": 3.0, "longest_run": "Our DFT code, r²SCAN+U search for the lowest filling of the orbitals (24 atoms, 12 k-points, spin-polarised, light settings): 2.5 min on 4 vCPUs (Intel Xeon)"}], "hybrid functionals": [{"method": "B3LYP", "program": "our DFT code", "values": {"volume": 12.0, "a": 8.442, "b": 6.834, "c": 4.99}, "minus_measured": {"volume": 0.64, "a": 0.033, "b": 0.125, "c": 0.157}, "volume_above_measured_percent": 5.6, "magnetic_order": "antiferromagnetic", "vCPU_hours": 17, "longest_run": "Our DFT code, B3LYP relaxation (24 atoms, 24 k-points, spin-polarised, 9 steps): 23 min on 16 vCPUs (Intel Xeon)"}, {"method": "HSE06", "program": "our DFT code", "values": {"volume": 11.62, "a": 8.388, "b": 6.76, "c": 4.919}, "minus_measured": {"volume": 0.26, "a": -0.021, "b": 0.051, "c": 0.086}, "volume_above_measured_percent": 2.3, "magnetic_order": "antiferromagnetic", "vCPU_hours": 17, "longest_run": "Our DFT code, HSE06 relaxation (24 atoms, 24 k-points, spin-polarised, 8 steps): 19 min on 16 vCPUs (Intel Xeon)"}, {"method": "HSE06+D3", "program": "our DFT code", "values": {"volume": 11.23, "a": 8.364, "b": 6.66, "c": 4.84}, "minus_measured": {"volume": -0.13, "a": -0.045, "b": -0.049, "c": 0.007}, "volume_above_measured_percent": -1.1, "magnetic_order": "antiferromagnetic", "vCPU_hours": 15, "longest_run": "Our DFT code, HSE06+D3 relaxation (24 atoms, 24 k-points, spin-polarised, 7 steps): 15 min on 16 vCPUs (Intel Xeon)"}, {"method": "HSEsol", "program": "our DFT code", "values": {"volume": 11.14, "a": 8.32, "b": 6.634, "c": 4.845}, "minus_measured": {"volume": -0.22, "a": -0.089, "b": -0.075, "c": 0.012}, "volume_above_measured_percent": -1.9, "magnetic_order": "antiferromagnetic", "vCPU_hours": 15, "longest_run": "Our DFT code, HSEsol relaxation (24 atoms, 24 k-points, spin-polarised, 8 steps): 13 min on 16 vCPUs (AMD EPYC)"}, {"method": "PBE0", "program": "our DFT code", "values": {"volume": 11.59, "a": 8.386, "b": 6.752, "c": 4.913}, "minus_measured": {"volume": 0.23, "a": -0.023, "b": 0.043, "c": 0.08}, "volume_above_measured_percent": 2.0, "magnetic_order": "antiferromagnetic", "vCPU_hours": 28, "longest_run": "Our DFT code, PBE0 relaxation (24 atoms, 24 k-points, spin-polarised, 8 steps): 43 min on 16 vCPUs (AMD EPYC)"}, {"method": "r²SCAN0", "program": "our DFT code", "values": {"volume": 11.18, "a": 8.377, "b": 6.661, "c": 4.809}, "minus_measured": {"volume": -0.18, "a": -0.032, "b": -0.048, "c": -0.024}, "volume_above_measured_percent": -1.6, "magnetic_order": "antiferromagnetic", "vCPU_hours": 23, "longest_run": "Our DFT code, r²SCAN0 relaxation (24 atoms, 24 k-points, spin-polarised, 8 steps): 39 min on 16 vCPUs (Intel Xeon)"}, {"method": "r²SCANh", "program": "our DFT code", "values": {"volume": 11.27, "a": 8.38, "b": 6.661, "c": 4.846}, "minus_measured": {"volume": -0.09, "a": -0.029, "b": -0.048, "c": 0.013}, "volume_above_measured_percent": -0.8, "magnetic_order": "antiferromagnetic", "vCPU_hours": 12, "longest_run": "Our DFT code, r²SCANh relaxation (24 atoms, 24 k-points, spin-polarised, 7 steps): 9.3 min on 16 vCPUs (AMD EPYC)"}]}, "without_a_value": [{"methods": ["r²SCAN-L in VASP"], "why": "Our set-up doesn't run it."}, {"methods": ["OFR2 in VASP"], "why": "Our set-up doesn't run it."}]}